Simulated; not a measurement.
{"formula": "In6S7", "space_group": "P2_1/m", "property": "cell", "units": {"volume": "Å³ per atom", "a": "Å", "b": "Å", "c": "Å", "β": "degrees"}, "notes": ["The measured volume is a single paper's, mostly at room temperature, and other papers' can differ from it by 1 or 2%.", "A calculated cell leaves out zero-point and thermal expansion, unless its method names them.", "The starting structure is a measured one from the Crystallography Open Database, with 26 atoms in the primitive cell.", "The measured cell has been carried to the calculated one's setting, which needn't be its paper's.", "A method without structure_from relaxed the crystal itself. Its time sums all of its runs on this crystal, with any search of magnetic orders. A method with structure_from starts from that ground state, whose runs its time leaves out, and so does one with relaxed_again_from, which then relaxes the crystal by its own method. Runs on elements and free atoms, which many crystals share, are mostly left out too. Machines differ, so like runs' times can differ severalfold. K-points are counted before symmetry."], "measured": [{"quantity": "volume", "value": 22.86, "conditions": "at an unlisted temperature", "source": "Hogg and Duffin, Acta Crystallographica 23, 111, 1967; COD 2310405"}, {"quantity": "a", "value": 9.09, "conditions": "at an unlisted temperature", "source": "Hogg and Duffin, Acta Crystallographica 23, 111, 1967; COD 2310405"}, {"quantity": "b", "value": 3.887, "conditions": "at an unlisted temperature", "source": "Hogg and Duffin, Acta Crystallographica 23, 111, 1967; COD 2310405"}, {"quantity": "c", "value": 17.192, "conditions": "at an unlisted temperature", "source": "Hogg and Duffin, Acta Crystallographica 23, 111, 1967; COD 2310405"}, {"quantity": "β", "value": 101.95, "conditions": "at an unlisted temperature", "source": "Hogg and Duffin, Acta Crystallographica 23, 111, 1967; COD 2310405"}], "calculated": {"the local density approximation": [{"method": "LDA", "program": "our DFT code", "values": {"volume": 21.8, "a": 8.954, "b": 3.838, "c": 16.83, "β": 101.46}, "minus_measured": {"volume": -1.06, "a": -0.136, "b": -0.049, "c": -0.362, "β": -0.49}, "volume_above_measured_percent": -4.6, "vCPU_hours": 0.72, "longest_run": "Our DFT code, LDA relaxation (26 atoms, 36 k-points, 10 steps): 41 s on 16 vCPUs (Intel Xeon)"}], "GGAs": [{"method": "AM05", "program": "VASP 6.6.1", "values": {"volume": 22.93, "a": 9.091, "b": 3.886, "c": 17.245, "β": 101.9}, "minus_measured": {"volume": 0.07, "a": 0.001, "b": -0.001, "c": 0.053, "β": -0.05}, "volume_above_measured_percent": 0.3}, {"method": "BLYP", "program": "our DFT code", "values": {"volume": 26.34, "a": 9.502, "b": 4.039, "c": 18.293, "β": 102.7}, "minus_measured": {"volume": 3.48, "a": 0.412, "b": 0.152, "c": 1.101, "β": 0.75}, "volume_above_measured_percent": 15.3, "vCPU_hours": 0.47, "longest_run": "Our DFT code, BLYP single point (26 atoms, 16 k-points, spin-polarised): 35 s on 4 vCPUs (AMD EPYC)"}, {"method": "PBE", "program": "VASP 6.6.1", "values": {"volume": 24.13, "a": 9.252, "b": 3.945, "c": 17.586, "β": 102.2}, "minus_measured": {"volume": 1.27, "a": 0.162, "b": 0.058, "c": 0.394, "β": 0.25}, "volume_above_measured_percent": 5.6}, {"method": "PBE", "program": "our DFT code", "values": {"volume": 24.15, "a": 9.255, "b": 3.946, "c": 17.595, "β": 102.23}, "minus_measured": {"volume": 1.29, "a": 0.165, "b": 0.059, "c": 0.403, "β": 0.28}, "volume_above_measured_percent": 5.7, "vCPU_hours": 0.46, "longest_run": "Our DFT code, PBE relaxation (26 atoms, 36 k-points, 11 steps): 42 s on 16 vCPUs (Intel Xeon)"}, {"method": "PBEsol", "program": "our DFT code", "values": {"volume": 22.57, "a": 9.054, "b": 3.875, "c": 17.086, "β": 101.76}, "minus_measured": {"volume": -0.29, "a": -0.036, "b": -0.012, "c": -0.106, "β": -0.19}, "volume_above_measured_percent": -1.3, "vCPU_hours": 0.47, "longest_run": "Our DFT code, PBEsol single point with band energies (26 atoms, 48 k-points, bands at 82 k-points): 37 s on 16 vCPUs (Intel Xeon)"}, {"method": "PBEsol", "program": "VASP 6.6.1", "values": {"volume": 22.56, "a": 9.054, "b": 3.875, "c": 17.08, "β": 101.74}, "minus_measured": {"volume": -0.3, "a": -0.036, "b": -0.012, "c": -0.112, "β": -0.21}, "volume_above_measured_percent": -1.3}, {"method": "revPBE", "program": "our DFT code", "values": {"volume": 25.08, "a": 9.359, "b": 3.979, "c": 17.931, "β": 102.49}, "minus_measured": {"volume": 2.22, "a": 0.269, "b": 0.092, "c": 0.739, "β": 0.54}, "volume_above_measured_percent": 9.7, "vCPU_hours": 0.74, "longest_run": "Our DFT code, revPBE single point with band energies (26 atoms, 40 k-points, bands at 97 k-points): 69 s on 16 vCPUs (Intel Xeon)"}, {"method": "RPBE", "program": "our DFT code", "values": {"volume": 25.44, "a": 9.399, "b": 3.992, "c": 18.062, "β": 102.55}, "minus_measured": {"volume": 2.58, "a": 0.309, "b": 0.105, "c": 0.87, "β": 0.6}, "volume_above_measured_percent": 11.3, "vCPU_hours": 0.41, "longest_run": "Our DFT code, RPBE single point (26 atoms, 16 k-points, spin-polarised): 35 s on 4 vCPUs (AMD EPYC)"}], "GGAs with dispersion forces": [{"method": "BEEF-vdW", "program": "VASP 6.6.1", "values": {"volume": 24.67, "a": 9.329, "b": 3.972, "c": 17.724, "β": 102.34}, "minus_measured": {"volume": 1.81, "a": 0.239, "b": 0.085, "c": 0.532, "β": 0.39}, "volume_above_measured_percent": 8.0}, {"method": "optB86b-vdW", "program": "VASP 6.6.1", "values": {"volume": 23.15, "a": 9.144, "b": 3.907, "c": 17.206, "β": 101.78}, "minus_measured": {"volume": 0.29, "a": 0.054, "b": 0.02, "c": 0.014, "β": -0.17}, "volume_above_measured_percent": 1.3}, {"method": "optB88-vdW", "program": "VASP 6.6.1", "values": {"volume": 23.73, "a": 9.22, "b": 3.939, "c": 17.364, "β": 101.89}, "minus_measured": {"volume": 0.87, "a": 0.13, "b": 0.052, "c": 0.172, "β": -0.06}, "volume_above_measured_percent": 3.8}, {"method": "PBE+D3", "program": "our DFT code", "values": {"volume": 22.84, "a": 9.105, "b": 3.893, "c": 17.109, "β": 101.69}, "minus_measured": {"volume": -0.02, "a": 0.015, "b": 0.006, "c": -0.083, "β": -0.26}, "volume_above_measured_percent": -0.1, "vCPU_hours": 0.68, "longest_run": "Our DFT code, PBE+D3 relaxation (26 atoms, 36 k-points, 11 steps): 66 s on 16 vCPUs (Intel Xeon)"}, {"method": "rev-vdW-DF2", "program": "VASP 6.6.1", "values": {"volume": 23.28, "a": 9.16, "b": 3.914, "c": 17.244, "β": 101.76}, "minus_measured": {"volume": 0.42, "a": 0.07, "b": 0.027, "c": 0.052, "β": -0.19}, "volume_above_measured_percent": 1.9}, {"method": "revPBE+D3", "program": "our DFT code", "values": {"volume": 22.45, "a": 9.063, "b": 3.873, "c": 16.964, "β": 101.49}, "minus_measured": {"volume": -0.41, "a": -0.027, "b": -0.014, "c": -0.228, "β": -0.46}, "volume_above_measured_percent": -1.8, "vCPU_hours": 0.58, "longest_run": "Our DFT code, revPBE+D3 single point with band energies (26 atoms, 48 k-points, bands at 101 k-points): 37 s on 16 vCPUs (Intel Xeon)"}, {"method": "rVV10", "program": "VASP 6.6.1", "values": {"volume": 24.17, "a": 9.29, "b": 3.969, "c": 17.418, "β": 101.85}, "minus_measured": {"volume": 1.31, "a": 0.2, "b": 0.082, "c": 0.226, "β": -0.1}, "volume_above_measured_percent": 5.7}, {"method": "vdW-DF-cx", "program": "VASP 6.6.1", "values": {"volume": 22.69, "a": 9.084, "b": 3.884, "c": 17.079, "β": 101.72}, "minus_measured": {"volume": -0.17, "a": -0.006, "b": -0.003, "c": -0.113, "β": -0.23}, "volume_above_measured_percent": -0.7}, {"method": "vdW-DF2", "program": "VASP 6.6.1", "values": {"volume": 26.42, "a": 9.559, "b": 4.072, "c": 18.071, "β": 102.44}, "minus_measured": {"volume": 3.56, "a": 0.469, "b": 0.185, "c": 0.879, "β": 0.49}, "volume_above_measured_percent": 15.6}, {"method": "vdW-DF3-opt2", "program": "VASP 6.6.1", "values": {"volume": 23.12, "a": 9.139, "b": 3.906, "c": 17.195, "β": 101.75}, "minus_measured": {"volume": 0.26, "a": 0.049, "b": 0.019, "c": 0.003, "β": -0.2}, "volume_above_measured_percent": 1.1}], "meta-GGAs": [{"method": "LAK", "program": "VASP 6.6.1", "values": {"volume": 24.86, "a": 9.347, "b": 3.97, "c": 17.825, "β": 102.27}, "minus_measured": {"volume": 2.0, "a": 0.257, "b": 0.083, "c": 0.633, "β": 0.32}, "volume_above_measured_percent": 8.8}, {"method": "MS2", "program": "VASP 6.6.1", "values": {"volume": 23.14, "a": 9.132, "b": 3.896, "c": 17.287, "β": 101.91}, "minus_measured": {"volume": 0.28, "a": 0.042, "b": 0.009, "c": 0.095, "β": -0.04}, "volume_above_measured_percent": 1.3}, {"method": "revTPSS", "program": "VASP 6.6.1", "values": {"volume": 22.98, "a": 9.107, "b": 3.894, "c": 17.202, "β": 101.69}, "minus_measured": {"volume": 0.12, "a": 0.017, "b": 0.007, "c": 0.01, "β": -0.26}, "volume_above_measured_percent": 0.5}, {"method": "r²SCAN", "program": "our DFT code", "values": {"volume": 23.43, "a": 9.168, "b": 3.906, "c": 17.39, "β": 101.98}, "minus_measured": {"volume": 0.57, "a": 0.078, "b": 0.019, "c": 0.198, "β": 0.03}, "volume_above_measured_percent": 2.5, "vCPU_hours": 0.4, "longest_run": "Our DFT code, r²SCAN single point with band energies (26 atoms, 48 k-points, bands at 81 k-points): 25 s on 16 vCPUs (AMD EPYC)"}, {"method": "r²SCAN", "program": "VASP 6.6.1", "values": {"volume": 23.42, "a": 9.168, "b": 3.906, "c": 17.384, "β": 101.99}, "minus_measured": {"volume": 0.56, "a": 0.078, "b": 0.019, "c": 0.192, "β": 0.04}, "volume_above_measured_percent": 2.5}, {"method": "r²SCAN", "program": "ABINIT 10.8.3", "values": {"volume": 23.46, "a": 9.174, "b": 3.908, "c": 17.39, "β": 102.01}, "minus_measured": {"volume": 0.6, "a": 0.084, "b": 0.021, "c": 0.198, "β": 0.06}, "volume_above_measured_percent": 2.6}, {"method": "r²SCAN+D3", "program": "our DFT code", "values": {"volume": 22.89, "a": 9.103, "b": 3.884, "c": 17.193, "β": 101.8}, "minus_measured": {"volume": 0.03, "a": 0.013, "b": -0.003, "c": 0.001, "β": -0.15}, "volume_above_measured_percent": 0.1, "vCPU_hours": 0.68, "longest_run": "Our DFT code, r²SCAN+D3 relaxation (26 atoms, 36 k-points, 10 steps): 42 s on 16 vCPUs (Intel Xeon)"}, {"method": "r²SCAN+D4", "program": "our DFT code", "values": {"volume": 23.05, "a": 9.122, "b": 3.891, "c": 17.254, "β": 101.86}, "minus_measured": {"volume": 0.19, "a": 0.032, "b": 0.004, "c": 0.062, "β": -0.09}, "volume_above_measured_percent": 0.9, "vCPU_hours": 0.49, "longest_run": "Our DFT code, r²SCAN+D4 relaxation (26 atoms, 36 k-points, 9 steps): 38 s on 16 vCPUs (Intel Xeon)"}, {"method": "r²SCAN+rVV10", "program": "our DFT code", "values": {"volume": 22.91, "a": 9.108, "b": 3.886, "c": 17.19, "β": 101.79}, "minus_measured": {"volume": 0.05, "a": 0.018, "b": -0.001, "c": -0.002, "β": -0.16}, "volume_above_measured_percent": 0.2, "vCPU_hours": 0.44, "longest_run": "Our DFT code, r²SCAN+rVV10 single point with band energies (26 atoms, 48 k-points, bands at 82 k-points): 2.3 min on 4 vCPUs (Intel Xeon Platinum 8124M)"}, {"method": "SCAN", "program": "VASP 6.6.1", "values": {"volume": 23.27, "a": 9.139, "b": 3.898, "c": 17.353, "β": 101.81}, "minus_measured": {"volume": 0.41, "a": 0.049, "b": 0.011, "c": 0.161, "β": -0.14}, "volume_above_measured_percent": 1.8}], "hybrid functionals": [{"method": "B3LYP", "program": "our DFT code", "values": {"volume": 25.23, "a": 9.369, "b": 3.982, "c": 18.017, "β": 102.65}, "minus_measured": {"volume": 2.37, "a": 0.279, "b": 0.095, "c": 0.825, "β": 0.7}, "volume_above_measured_percent": 10.4, "vCPU_hours": 3.5, "longest_run": "Our DFT code, B3LYP relaxation (26 atoms, 18 k-points, 10 steps): 3.8 min on 32 vCPUs (AMD EPYC)"}, {"method": "HSE06", "program": "our DFT code", "values": {"volume": 23.52, "a": 9.169, "b": 3.908, "c": 17.463, "β": 102.15}, "minus_measured": {"volume": 0.66, "a": 0.079, "b": 0.021, "c": 0.271, "β": 0.2}, "volume_above_measured_percent": 2.9, "vCPU_hours": 3.3, "longest_run": "Our DFT code, HSE06 relaxation (26 atoms, 18 k-points, 9 steps): 3.9 min on 32 vCPUs (AMD EPYC)"}, {"method": "HSE06", "program": "VASP 6.6.1", "values": {"volume": 23.49, "a": 9.159, "b": 3.907, "c": 17.465, "β": 102.25}, "minus_measured": {"volume": 0.63, "a": 0.069, "b": 0.02, "c": 0.273, "β": 0.3}, "volume_above_measured_percent": 2.8}, {"method": "HSE06+D3", "program": "our DFT code", "values": {"volume": 22.1, "a": 9.004, "b": 3.85, "c": 16.915, "β": 101.48}, "minus_measured": {"volume": -0.76, "a": -0.086, "b": -0.037, "c": -0.277, "β": -0.47}, "volume_above_measured_percent": -3.3, "vCPU_hours": 2.3, "longest_run": "Our DFT code, HSE06+D3 relaxation (26 atoms, 18 k-points, 10 steps): 77 s on 32 vCPUs (AMD EPYC)"}, {"method": "HSEsol", "program": "our DFT code", "values": {"volume": 22.54, "a": 9.047, "b": 3.864, "c": 17.132, "β": 101.85}, "minus_measured": {"volume": -0.32, "a": -0.043, "b": -0.023, "c": -0.06, "β": -0.1}, "volume_above_measured_percent": -1.4, "vCPU_hours": 8.5, "longest_run": "Our DFT code, HSEsol relaxation (26 atoms, 18 k-points, 8 steps): 8.8 min on 32 vCPUs (AMD EPYC)"}, {"method": "PBE0", "program": "our DFT code", "values": {"volume": 23.49, "a": 9.164, "b": 3.905, "c": 17.453, "β": 102.12}, "minus_measured": {"volume": 0.63, "a": 0.074, "b": 0.018, "c": 0.261, "β": 0.17}, "volume_above_measured_percent": 2.8, "vCPU_hours": 3.2, "longest_run": "Our DFT code, PBE0 relaxation (26 atoms, 18 k-points, 9 steps): 3.7 min on 32 vCPUs (Intel Xeon)"}, {"method": "r²SCAN0", "program": "our DFT code", "values": {"volume": 23.18, "a": 9.127, "b": 3.888, "c": 17.358, "β": 101.91}, "minus_measured": {"volume": 0.32, "a": 0.037, "b": 0.001, "c": 0.166, "β": -0.04}, "volume_above_measured_percent": 1.4, "vCPU_hours": 2.8, "longest_run": "Our DFT code, r²SCAN0 relaxation (26 atoms, 18 k-points, 8 steps): 2.4 min on 32 vCPUs (AMD EPYC)"}, {"method": "r²SCANh", "program": "our DFT code", "values": {"volume": 23.33, "a": 9.151, "b": 3.899, "c": 17.374, "β": 101.93}, "minus_measured": {"volume": 0.47, "a": 0.061, "b": 0.012, "c": 0.182, "β": -0.02}, "volume_above_measured_percent": 2.1, "vCPU_hours": 2.1, "longest_run": "Our DFT code, r²SCANh relaxation (26 atoms, 18 k-points, 8 steps): 95 s on 32 vCPUs (Intel Xeon)"}]}, "without_a_value": [{"methods": ["r²SCAN-L in VASP"], "why": "Our set-up doesn't run it."}, {"methods": ["OFR2 in VASP"], "why": "Our set-up doesn't run it."}]}